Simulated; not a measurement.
{"formula": "BaF2", "space_group": "Fm-3m", "property": "cell", "units": {"volume": "Å³ per atom", "a": "Å"}, "notes": ["The measured volume is a single paper's, mostly at room temperature, and other papers' can differ from it by 1 or 2%.", "A calculated cell leaves out zero-point and thermal expansion, unless its method names them.", "The starting structure is a measured one from the Crystallography Open Database, with 3 atoms in the primitive cell.", "A method without structure_from relaxed the crystal itself. Its time sums all of its runs on this crystal, with any search of magnetic orders. A method with structure_from starts from that ground state, whose runs its time leaves out, and so does one with relaxed_again_from, which then relaxes the crystal by its own method. Runs on elements and free atoms, which many crystals share, are mostly left out too. Machines differ, so like runs' times can differ severalfold. K-points are counted before symmetry."], "measured": [{"quantity": "volume", "value": 19.86, "conditions": "at an unlisted temperature", "source": "Wyckoff, Crystal Structures, volume 1, 1963; COD 9009004"}, {"quantity": "a", "value": 6.2, "conditions": "at an unlisted temperature", "source": "Wyckoff, Crystal Structures, volume 1, 1963; COD 9009004"}], "calculated": {"learned potentials": [{"method": "MACE-MPA-0 (a learned potential that was trained on PBE), at its own relaxed structure and not DFT's", "program": "UPET 0.3.1; MACE 0.3.16; ASE 3.30", "calculation": "a look by learned potentials", "values": {"volume": 20.85}, "minus_measured": {"volume": 0.99}, "vCPU_hours": 0.19, "longest_run": "The learned potentials MACE-MPA-0, PET-MAD, PET-OMat and PET-OMATPES, relaxation in each (14 atoms): 33 s on 4 vCPUs (AMD EPYC)", "time_is_shared_with": ["PET-MAD", "PET-OMATPES", "PET-OMat"]}, {"method": "PET-MAD (a learned potential that was trained on r²SCAN), at its own relaxed structure and not DFT's", "program": "UPET 0.3.1; MACE 0.3.16; ASE 3.30", "calculation": "a look by learned potentials", "values": {"volume": 19.77}, "minus_measured": {"volume": -0.09}, "vCPU_hours": 0.19, "longest_run": "The learned potentials MACE-MPA-0, PET-MAD, PET-OMat and PET-OMATPES, relaxation in each (14 atoms): 33 s on 4 vCPUs (AMD EPYC)", "time_is_shared_with": ["PET-OMATPES", "PET-OMat", "MACE-MPA-0"]}, {"method": "PET-OMat (a learned potential that was trained on PBE), at its own relaxed structure and not DFT's", "program": "UPET 0.3.1; MACE 0.3.16; ASE 3.30", "calculation": "a look by learned potentials", "values": {"volume": 20.65}, "minus_measured": {"volume": 0.79}, "vCPU_hours": 0.19, "longest_run": "The learned potentials MACE-MPA-0, PET-MAD, PET-OMat and PET-OMATPES, relaxation in each (14 atoms): 33 s on 4 vCPUs (AMD EPYC)", "time_is_shared_with": ["PET-MAD", "PET-OMATPES", "MACE-MPA-0"]}, {"method": "PET-OMATPES (a learned potential that was trained on r²SCAN), at its own relaxed structure and not DFT's", "program": "UPET 0.3.1; MACE 0.3.16; ASE 3.30", "calculation": "a look by learned potentials", "values": {"volume": 19.7}, "minus_measured": {"volume": -0.16}, "vCPU_hours": 0.19, "longest_run": "The learned potentials MACE-MPA-0, PET-MAD, PET-OMat and PET-OMATPES, relaxation in each (14 atoms): 33 s on 4 vCPUs (AMD EPYC)", "time_is_shared_with": ["PET-MAD", "PET-OMat", "MACE-MPA-0"]}], "the local density approximation": [{"method": "LDA", "program": "our DFT code", "values": {"volume": 18.41, "a": 6.045}, "minus_measured": {"volume": -1.45, "a": -0.155}, "volume_above_measured_percent": -7.3, "vCPU_hours": 0.01, "longest_run": "Our DFT code, LDA relaxation (3 atoms, 6×6×6 k-mesh, 5 steps): 3 s on 4 vCPUs (Intel Xeon)"}], "GGAs": [{"method": "AM05", "program": "VASP 6.6.1", "values": {"volume": 19.65, "a": 6.178}, "minus_measured": {"volume": -0.21, "a": -0.022}, "volume_above_measured_percent": -1.0}, {"method": "BLYP", "program": "our DFT code", "values": {"volume": 21.01, "a": 6.317}, "minus_measured": {"volume": 1.15, "a": 0.117}, "volume_above_measured_percent": 5.8, "vCPU_hours": 0.0089, "longest_run": "Our DFT code, BLYP single point (3 atoms, 6×6×6 k-mesh, spin-polarised): 2 s on 4 vCPUs (AMD EPYC)"}, {"method": "PBE", "program": "VASP 6.6.1", "values": {"volume": 20.32, "a": 6.248}, "minus_measured": {"volume": 0.46, "a": 0.048}, "volume_above_measured_percent": 2.3}, {"method": "PBE", "program": "our DFT code", "values": {"volume": 20.31, "a": 6.247}, "minus_measured": {"volume": 0.45, "a": 0.047}, "volume_above_measured_percent": 2.3, "vCPU_hours": 0.023, "longest_run": "Our DFT code, PBE relaxation (3 atoms, 6×6×6 k-mesh, 5 steps): 9 s on 4 vCPUs (Intel Xeon)"}, {"method": "PBEsol", "program": "our DFT code", "values": {"volume": 19.27, "a": 6.137}, "minus_measured": {"volume": -0.59, "a": -0.063}, "volume_above_measured_percent": -3.0, "vCPU_hours": 0.011, "longest_run": "Our DFT code, PBEsol single point (3 atoms, 6×6×6 k-mesh, spin-polarised): 5 s on 4 vCPUs (Intel Xeon)"}, {"method": "PBEsol", "program": "VASP 6.6.1", "values": {"volume": 19.27, "a": 6.138}, "minus_measured": {"volume": -0.59, "a": -0.062}, "volume_above_measured_percent": -3.0}, {"method": "revPBE", "program": "our DFT code", "values": {"volume": 21.15, "a": 6.331}, "minus_measured": {"volume": 1.29, "a": 0.131}, "volume_above_measured_percent": 6.5, "vCPU_hours": 0.019, "longest_run": "Our DFT code, revPBE relaxation (3 atoms, 6×6×6 k-mesh, 6 steps): 11 s on 4 vCPUs (Intel Xeon)"}, {"method": "RPBE", "program": "our DFT code", "values": {"volume": 21.42, "a": 6.358}, "minus_measured": {"volume": 1.56, "a": 0.158}, "volume_above_measured_percent": 7.9, "vCPU_hours": 0.0089, "longest_run": "Our DFT code, RPBE relaxation (3 atoms, 6×6×6 k-mesh, 6 steps): 4 s on 4 vCPUs (AMD EPYC)"}, {"method": "PBEsol, at 300 K with vibrations, on the crystal relaxed again in that", "program": "Our DFT code; the learned potential PET-OMAD; the learned potential PET-MAD; the learned potential PET-OMat", "relaxed_again_from": "r²SCAN", "calculation": "quasi-harmonic phonons", "notes": ["Learned potentials only chose its wavevectors and screened its stability."], "values": {"volume": 19.66}, "details": {"volume": "and 19.27 without them"}, "minus_measured": {"volume": -0.2}, "vCPU_hours": 0.28, "longest_run": "Our DFT code, PBEsol single point (12 atoms, 36 k-points): 15 s on 4 vCPUs (Intel Xeon)"}], "GGAs with dispersion forces": [{"method": "BEEF-vdW", "program": "VASP 6.6.1", "values": {"volume": 20.96, "a": 6.312}, "minus_measured": {"volume": 1.1, "a": 0.112}, "volume_above_measured_percent": 5.5}, {"method": "optB86b-vdW", "program": "VASP 6.6.1", "values": {"volume": 19.7, "a": 6.183}, "minus_measured": {"volume": -0.16, "a": -0.017}, "volume_above_measured_percent": -0.8}, {"method": "optB88-vdW", "program": "VASP 6.6.1", "values": {"volume": 19.82, "a": 6.196}, "minus_measured": {"volume": -0.04, "a": -0.004}, "volume_above_measured_percent": -0.2}, {"method": "PBE+D3", "program": "our DFT code", "values": {"volume": 19.92, "a": 6.207}, "minus_measured": {"volume": 0.06, "a": 0.007}, "volume_above_measured_percent": 0.3, "vCPU_hours": 0.02, "longest_run": "Our DFT code, PBE+D3 relaxation (3 atoms, 6×6×6 k-mesh, 4 steps): 7 s on 4 vCPUs (Intel Xeon)"}, {"method": "rev-vdW-DF2", "program": "VASP 6.6.1", "values": {"volume": 19.79, "a": 6.192}, "minus_measured": {"volume": -0.07, "a": -0.008}, "volume_above_measured_percent": -0.4}, {"method": "revPBE+D3", "program": "our DFT code", "values": {"volume": 20.39, "a": 6.255}, "minus_measured": {"volume": 0.53, "a": 0.055}, "volume_above_measured_percent": 2.7, "vCPU_hours": 0.01, "longest_run": "Our DFT code, revPBE+D3 single point (3 atoms, 6×6×6 k-mesh, spin-polarised): 2 s on 4 vCPUs (Intel Xeon)"}, {"method": "rVV10", "program": "VASP 6.6.1", "values": {"volume": 19.97, "a": 6.211}, "minus_measured": {"volume": 0.11, "a": 0.011}, "volume_above_measured_percent": 0.5}, {"method": "vdW-DF-cx", "program": "VASP 6.6.1", "values": {"volume": 19.58, "a": 6.171}, "minus_measured": {"volume": -0.28, "a": -0.029}, "volume_above_measured_percent": -1.4}, {"method": "vdW-DF2", "program": "VASP 6.6.1", "values": {"volume": 21.07, "a": 6.323}, "minus_measured": {"volume": 1.21, "a": 0.123}, "volume_above_measured_percent": 6.1}, {"method": "vdW-DF3-opt2", "program": "VASP 6.6.1", "values": {"volume": 19.62, "a": 6.175}, "minus_measured": {"volume": -0.24, "a": -0.025}, "volume_above_measured_percent": -1.2}], "meta-GGAs": [{"method": "LAK", "program": "VASP 6.6.1", "values": {"volume": 20.11, "a": 6.226}, "minus_measured": {"volume": 0.25, "a": 0.026}, "volume_above_measured_percent": 1.3}, {"method": "MS2", "program": "VASP 6.6.1", "values": {"volume": 19.73, "a": 6.186}, "minus_measured": {"volume": -0.13, "a": -0.014}, "volume_above_measured_percent": -0.7}, {"method": "revTPSS", "program": "VASP 6.6.1", "values": {"volume": 19.93, "a": 6.207}, "minus_measured": {"volume": 0.07, "a": 0.007}, "volume_above_measured_percent": 0.4}, {"method": "r²SCAN", "program": "our DFT code", "values": {"volume": 19.81, "a": 6.195}, "minus_measured": {"volume": -0.05, "a": -0.005}, "volume_above_measured_percent": -0.3, "vCPU_hours": 0.011, "longest_run": "Our DFT code, r²SCAN single point (3 atoms, 6×6×6 k-mesh, spin-polarised): 3 s on 4 vCPUs (Intel Xeon)"}, {"method": "r²SCAN", "program": "VASP 6.6.1", "values": {"volume": 19.81, "a": 6.195}, "minus_measured": {"volume": -0.05, "a": -0.005}, "volume_above_measured_percent": -0.2}, {"method": "r²SCAN", "program": "ABINIT 10.8.3", "values": {"volume": 20.11, "a": 6.226}, "minus_measured": {"volume": 0.25, "a": 0.026}, "volume_above_measured_percent": 1.3}, {"method": "r²SCAN+D3", "program": "our DFT code", "values": {"volume": 19.64, "a": 6.177}, "minus_measured": {"volume": -0.22, "a": -0.023}, "volume_above_measured_percent": -1.1, "vCPU_hours": 0.016, "longest_run": "Our DFT code, r²SCAN+D3 single point with band energies (3 atoms, 6×6×6 k-mesh, bands at 11 k-points): 4 s on 4 vCPUs (Intel Xeon)"}, {"method": "r²SCAN+D4", "program": "our DFT code", "values": {"volume": 19.7, "a": 6.183}, "minus_measured": {"volume": -0.16, "a": -0.017}, "volume_above_measured_percent": -0.8, "vCPU_hours": 0.021, "longest_run": "Our DFT code, r²SCAN+D4 single point (3 atoms, 6×6×6 k-mesh, spin-polarised): 8 s on 4 vCPUs (Intel Xeon)"}, {"method": "r²SCAN+rVV10", "program": "our DFT code", "values": {"volume": 19.5, "a": 6.163}, "minus_measured": {"volume": -0.36, "a": -0.037}, "volume_above_measured_percent": -1.8, "vCPU_hours": 0.038, "longest_run": "Our DFT code, r²SCAN+rVV10 single point (3 atoms, 6×6×6 k-mesh, spin-polarised): 16 s on 4 vCPUs (Intel Xeon)"}, {"method": "r²SCAN-L", "program": "VASP 6.6.1", "values": {"volume": 19.73, "a": 6.187}, "minus_measured": {"volume": -0.13, "a": -0.013}, "volume_above_measured_percent": -0.6}, {"method": "SCAN", "program": "VASP 6.6.1", "values": {"volume": 19.66, "a": 6.179}, "minus_measured": {"volume": -0.2, "a": -0.021}, "volume_above_measured_percent": -1.0}, {"method": "r²SCAN, at 300 K with vibrations", "program": "Our DFT code; the learned potential PET-OMAD; the learned potential PET-MAD; the learned potential PET-OMat", "structure_from": "r²SCAN", "calculation": "quasi-harmonic phonons", "notes": ["Learned potentials only chose its wavevectors and screened its stability."], "values": {"volume": 20.18}, "details": {"volume": "and 19.81 without them"}, "minus_measured": {"volume": 0.32}, "vCPU_hours": 0.63, "longest_run": "Our DFT code, r²SCAN single point (12 atoms, 36 k-points): 52 s on 4 vCPUs (Intel Xeon)"}], "hybrid functionals": [{"method": "B3LYP", "program": "our DFT code", "values": {"volume": 20.5, "a": 6.265}, "minus_measured": {"volume": 0.64, "a": 0.065}, "volume_above_measured_percent": 3.2, "vCPU_hours": 0.099, "longest_run": "Our DFT code, B3LYP relaxation (3 atoms, 4×4×4 k-mesh, 4 steps): 15 s on 16 vCPUs (Intel Xeon)"}, {"method": "HSE06", "program": "our DFT code", "values": {"volume": 19.93, "a": 6.208}, "minus_measured": {"volume": 0.07, "a": 0.008}, "volume_above_measured_percent": 0.4, "vCPU_hours": 0.21, "longest_run": "Our DFT code, HSE06 relaxation (3 atoms, 4×4×4 k-mesh, 4 steps): 25 s on 16 vCPUs (Intel Xeon)"}, {"method": "HSE06", "program": "VASP 6.6.1", "values": {"volume": 19.94, "a": 6.208}, "minus_measured": {"volume": 0.08, "a": 0.008}, "volume_above_measured_percent": 0.4}, {"method": "HSE06+D3", "program": "our DFT code", "values": {"volume": 19.37, "a": 6.149}, "minus_measured": {"volume": -0.49, "a": -0.051}, "volume_above_measured_percent": -2.5, "vCPU_hours": 0.23, "longest_run": "Our DFT code, HSE06+D3 relaxation (3 atoms, 4×4×4 k-mesh, 4 steps): 37 s on 16 vCPUs (Intel Xeon)"}, {"method": "HSEsol", "program": "our DFT code", "values": {"volume": 19.17, "a": 6.127}, "minus_measured": {"volume": -0.69, "a": -0.073}, "volume_above_measured_percent": -3.5, "vCPU_hours": 0.19, "longest_run": "Our DFT code, HSEsol relaxation (3 atoms, 4×4×4 k-mesh, 5 steps): 34 s on 16 vCPUs (Intel Xeon)"}, {"method": "PBE0", "program": "our DFT code", "values": {"volume": 19.9, "a": 6.205}, "minus_measured": {"volume": 0.04, "a": 0.005}, "volume_above_measured_percent": 0.2, "vCPU_hours": 0.11, "longest_run": "Our DFT code, PBE0 relaxation (3 atoms, 4×4×4 k-mesh, 4 steps): 14 s on 16 vCPUs (Intel Xeon)"}, {"method": "r²SCAN0", "program": "our DFT code", "values": {"volume": 19.62, "a": 6.175}, "minus_measured": {"volume": -0.24, "a": -0.025}, "volume_above_measured_percent": -1.2, "vCPU_hours": 0.21, "longest_run": "Our DFT code, r²SCAN0 relaxation (3 atoms, 4×4×4 k-mesh, 4 steps): 36 s on 16 vCPUs (Intel Xeon)"}, {"method": "r²SCANh", "program": "our DFT code", "values": {"volume": 19.73, "a": 6.187}, "minus_measured": {"volume": -0.13, "a": -0.013}, "volume_above_measured_percent": -0.6, "vCPU_hours": 0.071, "longest_run": "Our DFT code, r²SCANh relaxation (3 atoms, 4×4×4 k-mesh, 4 steps): 7 s on 16 vCPUs (Intel Xeon)"}], "quantum Monte Carlo and coupled clusters": [{"method": "AFQMC", "program": "Our DFT code; VASP 6.6.1", "structure_from": "r²SCAN", "calculation": "AFQMC on the volume", "qualified_as": {"volume": "in a supercell of 6 atoms, carried to the infinite crystal by the RPA"}, "uncertainty_of_the_calculation": {"volume": 0.3}, "notes": ["Our DFT code calculated the energy by auxiliary-field quantum Monte Carlo (AFQMC) at 17.93, 19.81 and 21.89 Å³ per atom, in a supercell of 6 atoms at one k-point, with a basis made from PBEsol's orbitals. VASP carried it to the infinite crystal by the random-phase approximation (RPA) on Hartree–Fock orbitals."], "values": {"volume": 19.73}, "minus_measured": {"volume": -0.13}}]}, "without_a_value": [{"methods": ["OFR2 in VASP"], "why": "Our set-up doesn't run it."}]}